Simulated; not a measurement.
{"formula": "AgNbO3", "space_group": "Pbcm", "property": "cell", "units": {"volume": "Å³ per atom", "a": "Å", "b": "Å", "c": "Å"}, "notes": ["The measured volume is a single paper's, mostly at room temperature, and other papers' can differ from it by 1 or 2%.", "A calculated cell leaves out zero-point and thermal expansion, unless its method names them.", "The starting structure is a measured one from the Crystallography Open Database, with 40 atoms in the primitive cell.", "A method without structure_from relaxed the crystal itself. Its time sums all of its runs on this crystal, with any search of magnetic orders. A method with structure_from starts from that ground state, whose runs its time leaves out, and so does one with relaxed_again_from, which then relaxes the crystal by its own method. Runs on elements and free atoms, which many crystals share, are mostly left out too. Machines differ, so like runs' times can differ severalfold. K-points are counted before symmetry."], "measured": [{"quantity": "volume", "value": 12.15, "conditions": "at 292 K", "source": "Fábry et al., Acta Crystallographica C, 2000; COD 1100916"}, {"quantity": "a", "value": 5.546, "conditions": "at 292 K", "source": "Fábry et al., Acta Crystallographica C, 2000; COD 1100916"}, {"quantity": "b", "value": 5.603, "conditions": "at 292 K", "source": "Fábry et al., Acta Crystallographica C, 2000; COD 1100916"}, {"quantity": "c", "value": 15.636, "conditions": "at 292 K", "source": "Fábry et al., Acta Crystallographica C, 2000; COD 1100916"}], "calculated": {"the local density approximation": [{"method": "LDA", "program": "our DFT code", "values": {"volume": 11.6, "a": 5.445, "b": 5.538, "c": 15.385}, "minus_measured": {"volume": -0.55, "a": -0.101, "b": -0.065, "c": -0.251}, "volume_above_measured_percent": -4.5, "vCPU_hours": 0.38, "longest_run": "Our DFT code, LDA single point (40 atoms, 18 k-points, spin-polarised): 24 s on 4 vCPUs (AMD EPYC)"}], "GGAs": [{"method": "AM05", "program": "VASP 6.6.1", "values": {"volume": 12.08, "a": 5.543, "b": 5.622, "c": 15.508}, "minus_measured": {"volume": -0.07, "a": -0.003, "b": 0.019, "c": -0.128}, "volume_above_measured_percent": -0.5}, {"method": "BLYP", "program": "our DFT code", "values": {"volume": 13.17, "a": 5.747, "b": 5.811, "c": 15.777}, "minus_measured": {"volume": 1.02, "a": 0.201, "b": 0.208, "c": 0.141}, "volume_above_measured_percent": 8.4, "vCPU_hours": 0.37, "longest_run": "Our DFT code, BLYP single point (40 atoms, 18 k-points, spin-polarised): 27 s on 4 vCPUs (AMD EPYC)"}, {"method": "PBE", "program": "VASP 6.6.1", "values": {"volume": 12.62, "a": 5.645, "b": 5.714, "c": 15.657}, "minus_measured": {"volume": 0.47, "a": 0.099, "b": 0.111, "c": 0.021}, "volume_above_measured_percent": 3.9}, {"method": "PBE", "program": "our DFT code", "values": {"volume": 12.62, "a": 5.646, "b": 5.713, "c": 15.653}, "minus_measured": {"volume": 0.47, "a": 0.1, "b": 0.11, "c": 0.017}, "volume_above_measured_percent": 3.9, "vCPU_hours": 0.43, "longest_run": "Our DFT code, PBE single point with band energies (40 atoms, 18 k-points, bands at 10 k-points): 25 s on 4 vCPUs (AMD EPYC)"}, {"method": "PBEsol", "program": "our DFT code", "values": {"volume": 12.0, "a": 5.524, "b": 5.604, "c": 15.505}, "minus_measured": {"volume": -0.15, "a": -0.022, "b": 0.001, "c": -0.131}, "volume_above_measured_percent": -1.2, "vCPU_hours": 0.48, "longest_run": "Our DFT code, PBEsol single point with band energies (40 atoms, 18 k-points, bands at 37 k-points): 48 s on 16 vCPUs (AMD EPYC)"}, {"method": "PBEsol", "program": "VASP 6.6.1", "values": {"volume": 12.01, "a": 5.524, "b": 5.605, "c": 15.513}, "minus_measured": {"volume": -0.14, "a": -0.022, "b": 0.002, "c": -0.123}, "volume_above_measured_percent": -1.1}, {"method": "revPBE", "program": "our DFT code", "values": {"volume": 13.04, "a": 5.737, "b": 5.793, "c": 15.698}, "minus_measured": {"volume": 0.89, "a": 0.191, "b": 0.19, "c": 0.062}, "volume_above_measured_percent": 7.4, "vCPU_hours": 0.44, "longest_run": "Our DFT code, revPBE single point (40 atoms, 18 k-points, spin-polarised): 27 s on 4 vCPUs (AMD EPYC)"}, {"method": "RPBE", "program": "our DFT code", "values": {"volume": 13.24, "a": 5.786, "b": 5.831, "c": 15.702}, "minus_measured": {"volume": 1.09, "a": 0.24, "b": 0.228, "c": 0.066}, "volume_above_measured_percent": 9.0, "vCPU_hours": 0.28, "longest_run": "Our DFT code, RPBE single point (40 atoms, 18 k-points, spin-polarised): 25 s on 4 vCPUs (AMD EPYC)"}], "GGAs with dispersion forces": [{"method": "BEEF-vdW", "program": "VASP 6.6.1", "values": {"volume": 12.88, "a": 5.696, "b": 5.763, "c": 15.692}, "minus_measured": {"volume": 0.73, "a": 0.15, "b": 0.16, "c": 0.056}, "volume_above_measured_percent": 6.0}, {"method": "optB86b-vdW", "program": "VASP 6.6.1", "values": {"volume": 12.24, "a": 5.566, "b": 5.637, "c": 15.611}, "minus_measured": {"volume": 0.09, "a": 0.02, "b": 0.034, "c": -0.025}, "volume_above_measured_percent": 0.8}, {"method": "optB88-vdW", "program": "VASP 6.6.1", "values": {"volume": 12.4, "a": 5.59, "b": 5.662, "c": 15.669}, "minus_measured": {"volume": 0.25, "a": 0.044, "b": 0.059, "c": 0.033}, "volume_above_measured_percent": 2.1}, {"method": "PBE+D3", "program": "our DFT code", "values": {"volume": 12.28, "a": 5.578, "b": 5.648, "c": 15.584}, "minus_measured": {"volume": 0.13, "a": 0.032, "b": 0.045, "c": -0.052}, "volume_above_measured_percent": 1.1, "vCPU_hours": 0.32, "longest_run": "Our DFT code, PBE+D3 single point with band energies (40 atoms, 18 k-points, bands at 8 k-points): 23 s on 4 vCPUs (AMD EPYC)"}, {"method": "rev-vdW-DF2", "program": "VASP 6.6.1", "values": {"volume": 12.28, "a": 5.57, "b": 5.644, "c": 15.622}, "minus_measured": {"volume": 0.13, "a": 0.024, "b": 0.041, "c": -0.014}, "volume_above_measured_percent": 1.1}, {"method": "revPBE+D3", "program": "our DFT code", "values": {"volume": 12.3, "a": 5.585, "b": 5.651, "c": 15.583}, "minus_measured": {"volume": 0.15, "a": 0.039, "b": 0.048, "c": -0.053}, "volume_above_measured_percent": 1.2, "vCPU_hours": 0.38, "longest_run": "Our DFT code, revPBE+D3 single point (40 atoms, 18 k-points, spin-polarised): 25 s on 4 vCPUs (AMD EPYC)"}, {"method": "rVV10", "program": "VASP 6.6.1", "values": {"volume": 12.64, "a": 5.627, "b": 5.699, "c": 15.761}, "minus_measured": {"volume": 0.49, "a": 0.081, "b": 0.096, "c": 0.125}, "volume_above_measured_percent": 4.0}, {"method": "vdW-DF-cx", "program": "VASP 6.6.1", "values": {"volume": 12.09, "a": 5.54, "b": 5.611, "c": 15.563}, "minus_measured": {"volume": -0.06, "a": -0.006, "b": 0.008, "c": -0.073}, "volume_above_measured_percent": -0.4}, {"method": "vdW-DF2", "program": "VASP 6.6.1", "values": {"volume": 13.34, "a": 5.753, "b": 5.819, "c": 15.937}, "minus_measured": {"volume": 1.19, "a": 0.207, "b": 0.216, "c": 0.301}, "volume_above_measured_percent": 9.8}, {"method": "vdW-DF3-opt2", "program": "VASP 6.6.1", "values": {"volume": 12.21, "a": 5.558, "b": 5.631, "c": 15.606}, "minus_measured": {"volume": 0.06, "a": 0.012, "b": 0.028, "c": -0.03}, "volume_above_measured_percent": 0.5}], "meta-GGAs": [{"method": "LAK", "program": "VASP 6.6.1", "values": {"volume": 12.78, "a": 5.679, "b": 5.751, "c": 15.654}, "minus_measured": {"volume": 0.63, "a": 0.133, "b": 0.148, "c": 0.018}, "volume_above_measured_percent": 5.2}, {"method": "MS2", "program": "VASP 6.6.1", "values": {"volume": 12.17, "a": 5.561, "b": 5.63, "c": 15.541}, "minus_measured": {"volume": 0.02, "a": 0.015, "b": 0.027, "c": -0.095}, "volume_above_measured_percent": 0.1}, {"method": "revTPSS", "program": "VASP 6.6.1", "values": {"volume": 12.21, "a": 5.561, "b": 5.623, "c": 15.62}, "minus_measured": {"volume": 0.06, "a": 0.015, "b": 0.02, "c": -0.016}, "volume_above_measured_percent": 0.5}, {"method": "r²SCAN", "program": "our DFT code", "values": {"volume": 12.24, "a": 5.575, "b": 5.639, "c": 15.579}, "minus_measured": {"volume": 0.09, "a": 0.029, "b": 0.036, "c": -0.057}, "volume_above_measured_percent": 0.8, "vCPU_hours": 0.4, "longest_run": "Our DFT code, r²SCAN single point (40 atoms, 18 k-points, spin-polarised): 35 s on 4 vCPUs (AMD EPYC)"}, {"method": "r²SCAN", "program": "VASP 6.6.1", "values": {"volume": 12.25, "a": 5.576, "b": 5.635, "c": 15.591}, "minus_measured": {"volume": 0.1, "a": 0.03, "b": 0.032, "c": -0.045}, "volume_above_measured_percent": 0.8}, {"method": "r²SCAN", "program": "ABINIT 10.8.3", "values": {"volume": 12.23, "a": 5.571, "b": 5.635, "c": 15.58}, "minus_measured": {"volume": 0.08, "a": 0.025, "b": 0.032, "c": -0.056}, "volume_above_measured_percent": 0.7}, {"method": "r²SCAN+D3", "program": "our DFT code", "values": {"volume": 12.1, "a": 5.548, "b": 5.611, "c": 15.544}, "minus_measured": {"volume": -0.05, "a": 0.002, "b": 0.008, "c": -0.092}, "volume_above_measured_percent": -0.4, "vCPU_hours": 0.39, "longest_run": "Our DFT code, r²SCAN+D3 single point (40 atoms, 18 k-points, spin-polarised): 28 s on 4 vCPUs (AMD EPYC)"}, {"method": "r²SCAN+D4", "program": "our DFT code", "values": {"volume": 12.13, "a": 5.554, "b": 5.616, "c": 15.552}, "minus_measured": {"volume": -0.02, "a": 0.008, "b": 0.013, "c": -0.084}, "volume_above_measured_percent": -0.2, "vCPU_hours": 0.39, "longest_run": "Our DFT code, r²SCAN+D4 single point (40 atoms, 18 k-points, spin-polarised): 28 s on 4 vCPUs (AMD EPYC)"}, {"method": "r²SCAN+rVV10", "program": "our DFT code", "values": {"volume": 12.09, "a": 5.546, "b": 5.609, "c": 15.547}, "minus_measured": {"volume": -0.06, "a": 0.0, "b": 0.006, "c": -0.089}, "volume_above_measured_percent": -0.5, "vCPU_hours": 0.48, "longest_run": "Our DFT code, r²SCAN+rVV10 single point (40 atoms, 18 k-points, spin-polarised): 22 s on 16 vCPUs (Intel Xeon)"}, {"method": "SCAN", "program": "VASP 6.6.1", "values": {"volume": 12.18, "a": 5.564, "b": 5.635, "c": 15.534}, "minus_measured": {"volume": 0.03, "a": 0.018, "b": 0.032, "c": -0.102}, "volume_above_measured_percent": 0.3}], "hybrid functionals": [{"method": "B3LYP", "program": "our DFT code", "values": {"volume": 12.71, "a": 5.662, "b": 5.733, "c": 15.668}, "minus_measured": {"volume": 0.56, "a": 0.116, "b": 0.13, "c": 0.032}, "volume_above_measured_percent": 4.7, "vCPU_hours": 1.5, "longest_run": "Our DFT code, B3LYP relaxation (40 atoms, 12 k-points, 7 steps): 1.9 min on 16 vCPUs (AMD EPYC)"}, {"method": "HSE06", "program": "our DFT code", "values": {"volume": 12.26, "a": 5.584, "b": 5.65, "c": 15.548}, "minus_measured": {"volume": 0.11, "a": 0.038, "b": 0.047, "c": -0.088}, "volume_above_measured_percent": 1.0, "vCPU_hours": 1.5, "longest_run": "Our DFT code, HSE06 relaxation (40 atoms, 12 k-points, 6 steps): 88 s on 16 vCPUs (AMD EPYC)"}, {"method": "HSE06", "program": "VASP 6.6.1", "values": {"volume": 12.27, "a": 5.582, "b": 5.649, "c": 15.56}, "minus_measured": {"volume": 0.12, "a": 0.036, "b": 0.046, "c": -0.076}, "volume_above_measured_percent": 1.0}, {"method": "HSE06+D3", "program": "our DFT code", "values": {"volume": 11.89, "a": 5.517, "b": 5.581, "c": 15.452}, "minus_measured": {"volume": -0.26, "a": -0.029, "b": -0.022, "c": -0.184}, "volume_above_measured_percent": -2.1, "vCPU_hours": 1.2, "longest_run": "Our DFT code, HSE06+D3 relaxation (40 atoms, 12 k-points, 6 steps): 1.7 min on 16 vCPUs (AMD EPYC)"}, {"method": "HSEsol", "program": "our DFT code", "values": {"volume": 11.85, "a": 5.507, "b": 5.576, "c": 15.439}, "minus_measured": {"volume": -0.3, "a": -0.039, "b": -0.027, "c": -0.197}, "volume_above_measured_percent": -2.4, "vCPU_hours": 6.9, "longest_run": "Our DFT code, HSEsol relaxation (40 atoms, 12 k-points, 7 steps): 18 min on 16 vCPUs (Intel Xeon)"}, {"method": "PBE0", "program": "our DFT code", "values": {"volume": 12.25, "a": 5.582, "b": 5.65, "c": 15.543}, "minus_measured": {"volume": 0.1, "a": 0.036, "b": 0.047, "c": -0.093}, "volume_above_measured_percent": 0.9, "vCPU_hours": 1.3, "longest_run": "Our DFT code, PBE0 relaxation (40 atoms, 12 k-points, 7 steps): 2.3 min on 16 vCPUs (AMD EPYC)"}, {"method": "r²SCAN0", "program": "our DFT code", "values": {"volume": 12.07, "a": 5.546, "b": 5.613, "c": 15.505}, "minus_measured": {"volume": -0.08, "a": 0.0, "b": 0.01, "c": -0.131}, "volume_above_measured_percent": -0.7, "vCPU_hours": 2.1, "longest_run": "Our DFT code, r²SCAN0 single point with band energies (40 atoms, 18 k-points, bands at 5 k-points): 4.4 min on 16 vCPUs (AMD EPYC)"}, {"method": "r²SCANh", "program": "our DFT code", "values": {"volume": 12.17, "a": 5.563, "b": 5.63, "c": 15.545}, "minus_measured": {"volume": 0.02, "a": 0.017, "b": 0.027, "c": -0.091}, "volume_above_measured_percent": 0.2, "vCPU_hours": 1.2, "longest_run": "Our DFT code, r²SCANh relaxation (40 atoms, 12 k-points, 7 steps): 97 s on 16 vCPUs (AMD EPYC)"}]}, "without_a_value": [{"methods": ["r²SCAN-L in VASP"], "why": "Our set-up doesn't run it."}, {"methods": ["OFR2 in VASP"], "why": "Our set-up doesn't run it."}]}